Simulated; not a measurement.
{"formula": "Ba", "space_group": "Im-3m", "property": "formation and cohesive energy", "units": {"cohesive energy": "eV per atom"}, "notes": ["A measured cohesive energy includes spin–orbit coupling, which usually lowers it, and which matters only with heavier elements. Zero-point motion, which a calculated one leaves out, lowers it too, unless that has been taken out.", "The measured volume is a single paper's, mostly at room temperature, and other papers' can differ from it by 1 or 2%.", "The starting structure is a measured one from the Crystallography Open Database, with 1 atom in the primitive cell.", "A method without structure_from relaxed the crystal itself. Its time sums all of its runs on this crystal, with any search of magnetic orders. A method with structure_from starts from that ground state, whose runs its time leaves out, and so does one with relaxed_again_from, which then relaxes the crystal by its own method. Runs on elements and free atoms, which many crystals share, are mostly left out too. Machines differ, so like runs' times can differ severalfold. K-points are counted before symmetry."], "measured": [{"quantity": "cohesive energy", "value": 1.91, "conditions": "with the zero-point energy taken out", "source": "quoted by Jana and Śmiga, arXiv:2611.38481, 2026"}], "calculated": {"meta-GGAs": [{"method": "r²SCAN", "program": "our DFT code", "values": {"cohesive energy": 2.04}, "minus_measured": {"cohesive energy": 0.13}, "volume_above_measured_percent": 2.5, "vCPU_hours": 0.029, "longest_run": "Our DFT code, r²SCAN relaxation (1 atom, 12×12×12 k-mesh, 6 steps): 10 s on 4 vCPUs (Intel Xeon)"}, {"method": "r²SCAN", "program": "VASP 6.6.1", "values": {"cohesive energy": 2.03}, "minus_measured": {"cohesive energy": 0.12}, "volume_above_measured_percent": 2.8}, {"method": "r²SCAN+rVV10", "program": "our DFT code", "values": {"cohesive energy": 2.23}, "minus_measured": {"cohesive energy": 0.32}, "volume_above_measured_percent": -1.1, "vCPU_hours": 0.021, "longest_run": "Our DFT code, r²SCAN+rVV10 relaxation (1 atom, 12×12×12 k-mesh, 4 steps): 7 s on 4 vCPUs (AMD EPYC)"}]}}